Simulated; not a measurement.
{"formula": "MnI2", "space_group": "P-3m1", "property": "magnetic order and moments", "units": {}, "notes": ["A real order can be non-collinear, or repeat over a longer distance than any of the few arrangements that are calculated.", "A calculated order is given here only by its sort, so an antiferromagnetic one may have another pattern than the measured one.", "The measured volume is a single paper's, mostly at room temperature, and other papers' can differ from it by 1 or 2%.", "The starting structure is a calculated one from the Materials Project, with 3 atoms in the primitive cell.", "The ground states with a U are in r²SCAN+U+rVV10 (U = 1.7 eV on Mn) and PBE+U (U = 3.9 eV on Mn).", "Each ground state has the lowest of a few collinear magnetic orders, which needn't be the real crystal's.", "A method without structure_from relaxed the crystal itself. Its time sums all of its runs on this crystal, with any search of magnetic orders. A method with structure_from starts from that ground state, whose runs its time leaves out, and so does one with relaxed_again_from, which then relaxes the crystal by its own method. Runs on elements and free atoms, which many crystals share, are mostly left out too. Machines differ, so like runs' times can differ severalfold. K-points are counted before symmetry."], "caution": "Some of these results are doubtful; see the notes after them.", "measured": [{"quantity": "magnetic order", "value": "antiferromagnetic", "conditions": "in a proper screw with k = (0.181, 0, 0.439), at low temperature", "source": "quoted by Wu et al., arXiv:1202.1884, 2012"}], "calculated": {"the local density approximation": [{"method": "LDA, among collinear orders", "program": "our DFT code", "values": {"magnetic order": "antiferromagnetic"}, "volume_above_measured_percent": -11.8, "vCPU_hours": 0.8, "longest_run": "Our DFT code, LDA relaxation (12 atoms, 144 k-points, spin-polarised, 2 steps): 41 s on 16 vCPUs (Intel Xeon)"}], "GGAs": [{"method": "BLYP, among collinear orders", "program": "our DFT code", "caution": "Some of these results are doubtful; see the notes after them.", "values": {"magnetic order": "antiferromagnetic"}, "volume_above_measured_percent": 92.0, "vCPU_hours": 0.9, "longest_run": "Our DFT code, BLYP relaxation (6 atoms, 144 k-points, spin-polarised, 15 steps): 71 s on 16 vCPUs (Intel Xeon)"}, {"method": "PBE, among collinear orders", "program": "VASP 6.6.1", "values": {"magnetic order": "antiferromagnetic"}, "volume_above_measured_percent": 13.3}, {"method": "PBE, among collinear orders", "program": "our DFT code", "values": {"magnetic order": "antiferromagnetic"}, "volume_above_measured_percent": 13.4, "vCPU_hours": 0.63, "longest_run": "Our DFT code, PBE single point with band energies (12 atoms, 144 k-points, bands at 66 k-points, spin-polarised): 28 s on 16 vCPUs (Intel Xeon)"}, {"method": "PBEsol, among collinear orders", "program": "our DFT code", "values": {"magnetic order": "antiferromagnetic"}, "volume_above_measured_percent": -4.4, "vCPU_hours": 0.56, "longest_run": "Our DFT code, PBEsol single point with band energies (12 atoms, 144 k-points, bands at 33 k-points, spin-polarised): 34 s on 16 vCPUs (Intel Xeon)"}, {"method": "PBEsol, among collinear orders", "program": "VASP 6.6.1", "values": {"magnetic order": "antiferromagnetic"}, "volume_above_measured_percent": -4.2}, {"method": "revPBE, among collinear orders", "program": "our DFT code", "caution": "Some of these results are doubtful; see the notes after them.", "values": {"magnetic order": "antiferromagnetic"}, "volume_above_measured_percent": 42.9, "vCPU_hours": 1.0, "longest_run": "Our DFT code, revPBE relaxation (12 atoms, 144 k-points, spin-polarised, 5 steps): 1.9 min on 16 vCPUs (Intel Xeon)", "notes_on_the_results": {"notes": ["By our own fit to the orders' energies, the Mn–Mn pairs at 4.23 Å favour opposed spins, yet this order has 1/3 of them parallel. So a non-collinear order, which this search leaves out, may be lower."]}}, {"method": "RPBE, among collinear orders", "program": "our DFT code", "caution": "Some of these results are doubtful; see the notes after them.", "values": {"magnetic order": "antiferromagnetic"}, "volume_above_measured_percent": 32.0, "vCPU_hours": 0.58, "longest_run": "Our DFT code, RPBE relaxation (12 atoms, 144 k-points, spin-polarised, 4 steps): 29 s on 16 vCPUs (AMD EPYC)", "notes_on_the_results": {"notes": ["By our own fit to the orders' energies, the Mn–Mn pairs at 4.25 Å favour opposed spins, yet this order has 1/3 of them parallel. So a non-collinear order, which this search leaves out, may be lower."]}}], "GGAs with dispersion forces": [{"method": "BEEF-vdW, among collinear orders", "program": "VASP 6.6.1", "caution": "Some of these results are doubtful; see the notes after them.", "values": {"magnetic order": "antiferromagnetic"}, "volume_above_measured_percent": 9.5, "notes_on_the_results": {"notes": ["By our own fit to the orders' energies, the Mn–Mn pairs at 4.22 Å favour opposed spins, yet this order has 1/3 of them parallel. So a non-collinear order, which this search leaves out, may be lower."]}}, {"method": "optB86b-vdW, among collinear orders", "program": "VASP 6.6.1", "values": {"magnetic order": "antiferromagnetic"}, "volume_above_measured_percent": -3.9}, {"method": "optB88-vdW, among collinear orders", "program": "VASP 6.6.1", "values": {"magnetic order": "antiferromagnetic"}, "volume_above_measured_percent": -1.9}, {"method": "PBE+D3, among collinear orders", "program": "our DFT code", "caution": "Some of these results are doubtful; see the notes after them.", "values": {"magnetic order": "antiferromagnetic"}, "volume_above_measured_percent": -6.2, "vCPU_hours": 0.59, "longest_run": "Our DFT code, PBE+D3 relaxation (12 atoms, 144 k-points, spin-polarised, 2 steps): 46 s on 16 vCPUs (Intel Xeon)"}, {"method": "rev-vdW-DF2, among collinear orders", "program": "VASP 6.6.1", "values": {"magnetic order": "antiferromagnetic"}, "volume_above_measured_percent": -3.7}, {"method": "revPBE+D3, among collinear orders", "program": "our DFT code", "caution": "Some of these results are doubtful; see the notes after them.", "values": {"magnetic order": "antiferromagnetic"}, "volume_above_measured_percent": -8.5, "vCPU_hours": 0.57, "longest_run": "Our DFT code, revPBE+D3 single point with band energies (12 atoms, 144 k-points, bands at 6 k-points, spin-polarised): 21 s on 16 vCPUs (Intel Xeon)"}, {"method": "rVV10, among collinear orders", "program": "VASP 6.6.1", "values": {"magnetic order": "antiferromagnetic"}, "volume_above_measured_percent": -1.4}, {"method": "vdW-DF-cx, among collinear orders", "program": "VASP 6.6.1", "values": {"magnetic order": "antiferromagnetic"}, "volume_above_measured_percent": -5.2}, {"method": "vdW-DF2, among collinear orders", "program": "VASP 6.6.1", "values": {"magnetic order": "antiferromagnetic"}, "volume_above_measured_percent": 9.0}, {"method": "vdW-DF3-opt2, among collinear orders", "program": "VASP 6.6.1", "values": {"magnetic order": "antiferromagnetic"}, "volume_above_measured_percent": -5.0}], "meta-GGAs": [{"method": "LAK, among collinear orders", "program": "VASP 6.6.1", "values": {"magnetic order": "antiferromagnetic"}, "volume_above_measured_percent": 6.1}, {"method": "MS2, among collinear orders", "program": "VASP 6.6.1", "values": {"magnetic order": "antiferromagnetic"}, "volume_above_measured_percent": 3.7}, {"method": "revTPSS, among collinear orders", "program": "VASP 6.6.1", "caution": "Some of these results are doubtful; see the notes after them.", "values": {"magnetic order": "antiferromagnetic"}, "volume_above_measured_percent": 24.3, "notes_on_the_results": {"notes": ["By our own fit to the orders' energies, the Mn–Mn pairs at 4.12 Å favour opposed spins, yet this order has 1/3 of them parallel. So a non-collinear order, which this search leaves out, may be lower."]}}, {"method": "r²SCAN+D3, among collinear orders", "program": "our DFT code", "caution": "Some of these results are doubtful; see the notes after them.", "values": {"magnetic order": "antiferromagnetic"}, "volume_above_measured_percent": -1.6, "vCPU_hours": 1.0, "longest_run": "Our DFT code, r²SCAN+D3 single point with band energies (12 atoms, 144 k-points, bands at 38 k-points, spin-polarised): 81 s on 16 vCPUs (Intel Xeon)"}, {"method": "r²SCAN+D4, among collinear orders", "program": "our DFT code", "values": {"magnetic order": "antiferromagnetic"}, "volume_above_measured_percent": -0.2, "vCPU_hours": 0.64, "longest_run": "Our DFT code, r²SCAN+D4 single point with band energies (12 atoms, 144 k-points, bands at 66 k-points, spin-polarised): 33 s on 16 vCPUs (AMD EPYC)"}, {"method": "r²SCAN+rVV10, among collinear orders", "program": "our DFT code", "values": {"magnetic order": "antiferromagnetic"}, "volume_above_measured_percent": -2.0, "vCPU_hours": 0.86, "longest_run": "Our DFT code, r²SCAN+rVV10 single point with band energies (12 atoms, 144 k-points, bands at 66 k-points, spin-polarised): 57 s on 16 vCPUs (Intel Xeon)"}, {"method": "r²SCAN, among collinear orders", "program": "our DFT code", "values": {"magnetic order": "antiferromagnetic"}, "volume_above_measured_percent": 4.3, "vCPU_hours": 0.65, "longest_run": "Our DFT code, r²SCAN single point with band energies (12 atoms, 144 k-points, bands at 38 k-points, spin-polarised): 44 s on 16 vCPUs (Intel Xeon)"}, {"method": "r²SCAN, among collinear orders", "program": "VASP 6.6.1", "values": {"magnetic order": "antiferromagnetic"}, "volume_above_measured_percent": 4.4}, {"method": "r²SCAN, among collinear orders", "program": "ABINIT 10.8.3", "values": {"magnetic order": "antiferromagnetic"}, "volume_above_measured_percent": 4.3}, {"method": "SCAN, among collinear orders", "program": "VASP 6.6.1", "values": {"magnetic order": "antiferromagnetic"}, "volume_above_measured_percent": 2.5}], "functionals with a Hubbard U": [{"method": "PBE+U, among collinear orders", "program": "our DFT code", "qualified_as": {"magnetic order": "undecided"}, "values": {"magnetic order": "ferromagnetic"}, "volume_above_measured_percent": 18.1, "vCPU_hours": 0.2, "longest_run": "Our DFT code, PBE+U single point (12 atoms, 36 k-points, spin-polarised, light settings): 14 s on 4 vCPUs (Intel Xeon)"}, {"method": "r²SCAN+U+rVV10, among collinear orders", "program": "our DFT code", "values": {"magnetic order": "antiferromagnetic"}, "volume_above_measured_percent": -0.5, "vCPU_hours": 0.24, "longest_run": "Our DFT code, r²SCAN+U+rVV10 single point with band energies (6 atoms, 225 k-points, bands at 20 k-points, spin-polarised): 13 s on 4 vCPUs (AMD EPYC)"}], "hybrid functionals": [{"method": "B3LYP, among a few collinear orders from r²SCAN's search", "program": "our DFT code", "qualified_as": {"magnetic order": "undecided"}, "caution": "Some of these results are doubtful; see the notes after them.", "values": {"magnetic order": "antiferromagnetic"}, "volume_above_measured_percent": 74.7, "vCPU_hours": 14, "longest_run": "Our DFT code, B3LYP relaxation (12 atoms, 48 k-points, spin-polarised, 18 steps): 14 min on 32 vCPUs (Intel Xeon)"}, {"method": "HSE06+D3, among a few collinear orders from r²SCAN's search", "program": "our DFT code", "caution": "Some of these results are doubtful; see the notes after them.", "values": {"magnetic order": "antiferromagnetic"}, "volume_above_measured_percent": -6.9, "vCPU_hours": 8.5, "longest_run": "Our DFT code, HSE06+D3 single point (12 atoms, 48 k-points, spin-polarised): 9.5 min on 32 vCPUs (Intel Xeon)"}, {"method": "HSE06, among a few collinear orders from r²SCAN's search", "program": "our DFT code", "qualified_as": {"magnetic order": "undecided"}, "values": {"magnetic order": "antiferromagnetic"}, "volume_above_measured_percent": 12.4, "vCPU_hours": 9.5, "longest_run": "Our DFT code, HSE06 relaxation (12 atoms, 48 k-points, spin-polarised, 8 steps): 5.7 min on 32 vCPUs (Intel Xeon)"}, {"method": "HSEsol, among a few collinear orders from r²SCAN's search", "program": "our DFT code", "values": {"magnetic order": "antiferromagnetic"}, "volume_above_measured_percent": 0.2, "vCPU_hours": 34, "longest_run": "Our DFT code, HSEsol relaxation (12 atoms, 48 k-points, spin-polarised, 7 steps): 43 min on 32 vCPUs (Intel Xeon)"}, {"method": "PBE0, among a few collinear orders from r²SCAN's search", "program": "our DFT code", "qualified_as": {"magnetic order": "undecided"}, "values": {"magnetic order": "antiferromagnetic"}, "volume_above_measured_percent": 12.2, "vCPU_hours": 12, "longest_run": "Our DFT code, PBE0 relaxation (12 atoms, 48 k-points, spin-polarised, 10 steps): 9.1 min on 32 vCPUs (Intel Xeon)"}, {"method": "r²SCAN0, among a few collinear orders from r²SCAN's search", "program": "our DFT code", "qualified_as": {"magnetic order": "undecided"}, "values": {"magnetic order": "antiferromagnetic"}, "volume_above_measured_percent": 5.2, "vCPU_hours": 12, "longest_run": "Our DFT code, r²SCAN0 single point (12 atoms, 48 k-points, spin-polarised): 13 min on 32 vCPUs (AMD EPYC)"}, {"method": "r²SCANh, among a few collinear orders from r²SCAN's search", "program": "our DFT code", "qualified_as": {"magnetic order": "undecided"}, "values": {"magnetic order": "antiferromagnetic"}, "volume_above_measured_percent": 4.7, "vCPU_hours": 6.3, "longest_run": "Our DFT code, r²SCANh single point (12 atoms, 48 k-points, spin-polarised): 5.8 min on 32 vCPUs (AMD EPYC)"}]}, "without_a_value": [{"methods": ["AM05 in VASP", "OFR2 in VASP"], "why": "It gave no result. The electrons did not reach self-consistency."}, {"methods": ["r²SCAN-L in VASP"], "why": "Our set-up doesn't run it."}], "notes_on_the_results": {"notes_on_several_methods": [{"methods": ["BLYP, among collinear orders", "revPBE, among collinear orders", "revTPSS, among collinear orders", "B3LYP, among a few collinear orders from r²SCAN's search"], "note": "Its relaxation moved far from the starting structure, so its bonding may differ from the real crystal's."}, {"methods": ["BLYP, among collinear orders", "revPBE, among collinear orders", "RPBE, among collinear orders", "B3LYP, among a few collinear orders from r²SCAN's search"], "note": "Its layers, chains or molecules are all but unbound in this functional, so its volume probably depends on where the relaxation stopped."}, {"methods": ["PBE+D3, among collinear orders", "revPBE+D3, among collinear orders", "r²SCAN+D3, among collinear orders", "HSE06+D3, among a few collinear orders from r²SCAN's search"], "note": "D3's coefficients change steeply with this crystal's size, which may have given it a false cell, energy, modulus or magnetic order."}]}}